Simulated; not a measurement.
{"formula": "CsMnBr3", "space_group": "P6_3/mmc", "property": "magnetic order and moments", "units": {"spin moment of Mn": "μB"}, "notes": ["A real order can be non-collinear, or repeat over a longer distance than any of the few arrangements that are calculated.", "An ordered moment that is measured by neutrons includes the orbital part, and in an antiferromagnet is lowered by zero-point fluctuations of the spins, while a calculated one is the spin within a sphere.", "An atom's calculated moment is the spin within a sphere whose radius is about 0.4 of its shortest bond. That isn't what is measured: in an ionic crystal it leaves out part of the ion's spin, a tenth in one test. So no difference from a measured moment is worked out.", "A calculated order is given here only by its sort, so an antiferromagnetic one may have another pattern than the measured one.", "The measured volume is a single paper's, mostly at room temperature, and other papers' can differ from it by 1 or 2%.", "A ground state's magnetic order is among collinear orders.", "A ground state's spin moment of Mn is of the spin within an atomic sphere.", "A hybrid's magnetic order is among a few collinear orders from r²SCAN's search.", "The starting structure is a measured one from the Crystallography Open Database, with 10 atoms in the primitive cell.", "The ground states with a U are in r²SCAN+U+rVV10 (U = 1.7 eV on Mn) and PBE+U (U = 3.9 eV on Mn).", "Each ground state has the lowest of a few collinear magnetic orders, which needn't be the real crystal's.", "A method without structure_from relaxed the crystal itself. Its time sums all of its runs on this crystal, with any search of magnetic orders. A method with structure_from starts from that ground state, whose runs its time leaves out, and so does one with relaxed_again_from, which then relaxes the crystal by its own method. Runs on elements and free atoms, which many crystals share, are mostly left out too. Machines differ, so like runs' times can differ severalfold. K-points are counted before symmetry."], "caution": "Some of these results are doubtful; see the notes after them.", "measured": [{"quantity": "magnetic order", "value": "antiferromagnetic", "conditions": "in a 120° triangular pattern, by neutron scattering, at low temperature", "source": "quoted by Collins and Petrenko, arXiv:cond-mat/9706153, 1997"}, {"quantity": "ordered moment of Mn", "value": 3.3, "conditions": "extrapolated to 0 K, by neutron scattering", "source": "quoted by Collins and Petrenko, arXiv:cond-mat/9706153, 1997"}], "calculated": {"the local density approximation": [{"method": "LDA", "program": "our DFT code", "values": {"magnetic order": "antiferromagnetic", "spin moment of Mn": 4.17}, "volume_above_measured_percent": -12.7, "vCPU_hours": 0.68, "longest_run": "Our DFT code, LDA relaxation (20 atoms, 18 k-points, spin-polarised, 5 steps): 38 s on 16 vCPUs (AMD EPYC)"}], "GGAs": [{"method": "AM05", "program": "VASP 6.6.1", "caution": "Some of these results are doubtful; see the notes after them.", "values": {"magnetic order": "antiferromagnetic", "spin moment of Mn": 4.32}, "volume_above_measured_percent": 1.8}, {"method": "BLYP", "program": "our DFT code", "values": {"magnetic order": "antiferromagnetic", "spin moment of Mn": 4.4}, "volume_above_measured_percent": 15.9, "vCPU_hours": 0.76, "longest_run": "Our DFT code, BLYP relaxation (10 atoms, 80 k-points, spin-polarised, 6 steps): 2.3 min on 4 vCPUs (Intel Xeon)"}, {"method": "PBE", "program": "our DFT code", "values": {"magnetic order": "antiferromagnetic", "spin moment of Mn": 4.37}, "volume_above_measured_percent": 5.5, "vCPU_hours": 1.1, "longest_run": "Our DFT code, PBE relaxation (10 atoms, 36 k-points, spin-polarised, 5 steps): 92 s on 4 vCPUs (Intel Xeon)"}, {"method": "PBEsol", "program": "our DFT code", "values": {"magnetic order": "antiferromagnetic", "spin moment of Mn": 4.29}, "volume_above_measured_percent": -5.2, "vCPU_hours": 0.8, "longest_run": "Our DFT code, PBEsol relaxation (20 atoms, 18 k-points, spin-polarised, 5 steps): 52 s on 16 vCPUs (AMD EPYC)"}, {"method": "revPBE", "program": "our DFT code", "caution": "Some of these results are doubtful; see the notes after them.", "values": {"magnetic order": "antiferromagnetic", "spin moment of Mn": 4.43}, "volume_above_measured_percent": 17.3, "vCPU_hours": 0.64, "longest_run": "Our DFT code, revPBE relaxation (10 atoms, 36 k-points, spin-polarised, 6 steps): 2.0 min on 4 vCPUs (Intel Xeon)"}, {"method": "RPBE", "program": "our DFT code", "caution": "Some of these results are doubtful; see the notes after them.", "values": {"magnetic order": "antiferromagnetic", "spin moment of Mn": 4.45}, "volume_above_measured_percent": 19.7, "vCPU_hours": 0.8, "longest_run": "Our DFT code, RPBE relaxation (10 atoms, 36 k-points, spin-polarised, 6 steps): 53 s on 4 vCPUs (Intel Xeon)"}], "GGAs with dispersion forces": [{"method": "BEEF-vdW", "program": "VASP 6.6.1", "caution": "Some of these results are doubtful; see the notes after them.", "values": {"magnetic order": "antiferromagnetic", "spin moment of Mn": 4.46}, "volume_above_measured_percent": 9.9}, {"method": "optB86b-vdW", "program": "VASP 6.6.1", "caution": "Some of these results are doubtful; see the notes after them.", "values": {"magnetic order": "antiferromagnetic", "spin moment of Mn": 4.34}, "volume_above_measured_percent": -4.1}, {"method": "optB88-vdW", "program": "VASP 6.6.1", "caution": "Some of these results are doubtful; see the notes after them.", "values": {"magnetic order": "antiferromagnetic", "spin moment of Mn": 4.35}, "volume_above_measured_percent": -2.7}, {"method": "PBE+D3", "program": "our DFT code", "values": {"magnetic order": "antiferromagnetic", "spin moment of Mn": 4.34}, "volume_above_measured_percent": -2.1, "vCPU_hours": 0.57, "longest_run": "Our DFT code, PBE+D3 relaxation (10 atoms, 36 k-points, spin-polarised, 5 steps): 88 s on 4 vCPUs (Intel Xeon)"}, {"method": "rev-vdW-DF2", "program": "VASP 6.6.1", "caution": "Some of these results are doubtful; see the notes after them.", "values": {"magnetic order": "antiferromagnetic", "spin moment of Mn": 4.33}, "volume_above_measured_percent": -3.6}, {"method": "revPBE+D3", "program": "our DFT code", "caution": "Some of these results are doubtful; see the notes after them.", "values": {"magnetic order": "antiferromagnetic", "spin moment of Mn": 4.38}, "volume_above_measured_percent": 0.6, "vCPU_hours": 0.65, "longest_run": "Our DFT code, revPBE+D3 single point (20 atoms, 72 k-points, spin-polarised): 47 s on 16 vCPUs (Intel Xeon)", "notes_on_the_results": {"notes": ["D3's coefficients change steeply with this crystal's size, which may have given it a false cell, energy, modulus or magnetic order."]}}, {"method": "rVV10", "program": "VASP 6.6.1", "values": {"magnetic order": "antiferromagnetic", "spin moment of Mn": 4.34}, "volume_above_measured_percent": -2.7}, {"method": "vdW-DF-cx", "program": "VASP 6.6.1", "caution": "Some of these results are doubtful; see the notes after them.", "values": {"magnetic order": "antiferromagnetic", "spin moment of Mn": 4.33}, "volume_above_measured_percent": -4.6}, {"method": "vdW-DF2", "program": "VASP 6.6.1", "values": {"magnetic order": "antiferromagnetic", "spin moment of Mn": 4.4}, "volume_above_measured_percent": 6.8}, {"method": "vdW-DF3-opt2", "program": "VASP 6.6.1", "values": {"magnetic order": "antiferromagnetic", "spin moment of Mn": 4.32}, "volume_above_measured_percent": -5.3}], "meta-GGAs": [{"method": "LAK", "program": "VASP 6.6.1", "values": {"magnetic order": "antiferromagnetic", "spin moment of Mn": 4.52}, "volume_above_measured_percent": 2.0}, {"method": "MS2", "program": "VASP 6.6.1", "values": {"magnetic order": "antiferromagnetic", "spin moment of Mn": 4.44}, "volume_above_measured_percent": 0.8}, {"method": "revTPSS", "program": "VASP 6.6.1", "values": {"magnetic order": "antiferromagnetic", "spin moment of Mn": 4.39}, "volume_above_measured_percent": 2.1}, {"method": "r²SCAN", "program": "our DFT code", "values": {"magnetic order": "antiferromagnetic", "spin moment of Mn": 4.48}, "volume_above_measured_percent": 1.1, "vCPU_hours": 1.0, "longest_run": "Our DFT code, r²SCAN relaxation (10 atoms, 36 k-points, spin-polarised, 5 steps): 2.4 min on 4 vCPUs (Intel Xeon)"}, {"method": "r²SCAN", "program": "VASP 6.6.1", "values": {"magnetic order": "antiferromagnetic", "spin moment of Mn": 4.48}, "volume_above_measured_percent": 1.1}, {"method": "r²SCAN+D3", "program": "our DFT code", "values": {"magnetic order": "antiferromagnetic", "spin moment of Mn": 4.47}, "volume_above_measured_percent": -2.1, "vCPU_hours": 1.2, "longest_run": "Our DFT code, r²SCAN+D3 relaxation (20 atoms, 18 k-points, spin-polarised, 4 steps): 97 s on 16 vCPUs (AMD EPYC)"}, {"method": "r²SCAN+D4", "program": "our DFT code", "values": {"magnetic order": "antiferromagnetic", "spin moment of Mn": 4.47}, "volume_above_measured_percent": -1.2, "vCPU_hours": 0.77, "longest_run": "Our DFT code, r²SCAN+D4 relaxation (20 atoms, 18 k-points, spin-polarised, 4 steps): 53 s on 16 vCPUs (AMD EPYC)"}, {"method": "r²SCAN+rVV10", "program": "our DFT code", "values": {"magnetic order": "antiferromagnetic", "spin moment of Mn": 4.46}, "volume_above_measured_percent": -3.7, "vCPU_hours": 1.7, "longest_run": "Our DFT code, r²SCAN+rVV10 relaxation (10 atoms, 36 k-points, spin-polarised, 5 steps): 2.0 min on 16 vCPUs (Intel Xeon)"}, {"method": "SCAN", "program": "VASP 6.6.1", "values": {"magnetic order": "antiferromagnetic", "spin moment of Mn": 4.47}, "volume_above_measured_percent": -0.6}], "functionals with a Hubbard U": [{"method": "PBE+U", "program": "our DFT code", "caution": "Some of these results are doubtful; see the notes after them.", "values": {"magnetic order": "antiferromagnetic", "spin moment of Mn": 4.57}, "volume_above_measured_percent": 8.6, "vCPU_hours": 0.61, "longest_run": "Our DFT code, PBE+U relaxation (10 atoms, 36 k-points, spin-polarised, 4 steps): 37 s on 4 vCPUs (Intel Xeon)"}, {"method": "r²SCAN+U+rVV10", "program": "our DFT code", "values": {"magnetic order": "antiferromagnetic", "spin moment of Mn": 4.54}, "volume_above_measured_percent": -2.5, "vCPU_hours": 1.4, "longest_run": "Our DFT code, r²SCAN+U+rVV10 relaxation (10 atoms, 36 k-points, spin-polarised, 5 steps): 69 s on 16 vCPUs (AMD EPYC)"}], "hybrid functionals": [{"method": "B3LYP", "program": "our DFT code", "values": {"magnetic order": "antiferromagnetic", "spin moment of Mn": 4.54}, "volume_above_measured_percent": 13.3, "vCPU_hours": 2.6, "longest_run": "Our DFT code, B3LYP single point (20 atoms, 6 k-points, spin-polarised): 2.7 min on 16 vCPUs (Intel Xeon)"}, {"method": "HSE06", "program": "our DFT code", "values": {"magnetic order": "antiferromagnetic", "spin moment of Mn": 4.55}, "volume_above_measured_percent": 5.6, "vCPU_hours": 6.5, "longest_run": "Our DFT code, HSE06 relaxation (20 atoms, 6 k-points, spin-polarised, 5 steps): 6.8 min on 16 vCPUs (AMD EPYC)"}, {"method": "HSE06+D3", "program": "our DFT code", "values": {"magnetic order": "antiferromagnetic", "spin moment of Mn": 4.52}, "volume_above_measured_percent": -3.5, "vCPU_hours": 7.1, "longest_run": "Our DFT code, HSE06 single point with band energies (20 atoms, 8 k-points, bands at 5 k-points, spin-polarised): 5.6 min on 16 vCPUs (AMD EPYC)"}, {"method": "HSEsol", "program": "our DFT code", "values": {"magnetic order": "antiferromagnetic", "spin moment of Mn": 4.51}, "volume_above_measured_percent": -2.1, "vCPU_hours": 6.5, "longest_run": "Our DFT code, HSEsol single point (20 atoms, 6 k-points, spin-polarised): 5.4 min on 16 vCPUs (Intel Xeon)"}, {"method": "PBE0", "program": "our DFT code", "values": {"magnetic order": "antiferromagnetic", "spin moment of Mn": 4.55}, "volume_above_measured_percent": 5.2, "vCPU_hours": 2.0, "longest_run": "Our DFT code, PBE0 single point (20 atoms, 6 k-points, spin-polarised): 2.0 min on 16 vCPUs (AMD EPYC)"}, {"method": "r²SCAN0", "program": "our DFT code", "values": {"magnetic order": "antiferromagnetic", "spin moment of Mn": 4.59}, "volume_above_measured_percent": 1.8, "vCPU_hours": 2.9, "longest_run": "Our DFT code, r²SCAN0 single point (20 atoms, 6 k-points, spin-polarised): 3.6 min on 16 vCPUs (Intel Xeon)"}, {"method": "r²SCANh", "program": "our DFT code", "values": {"magnetic order": "antiferromagnetic", "spin moment of Mn": 4.53}, "volume_above_measured_percent": 1.4, "vCPU_hours": 2.1, "longest_run": "Our DFT code, r²SCANh single point (20 atoms, 6 k-points, spin-polarised): 2.4 min on 16 vCPUs (Intel Xeon)"}]}, "without_a_value": [{"methods": ["OFR2 in VASP"], "why": "Our set-up doesn't run it."}], "notes_on_the_results": {"notes_on_several_methods": [{"methods": ["AM05", "revPBE", "RPBE", "BEEF-vdW", "optB86b-vdW", "optB88-vdW", "rev-vdW-DF2", "vdW-DF-cx", "PBE+U"], "note": "The order that is lowest in the list has no final run to set against this one, so the pattern of the opposed spins is in doubt."}]}}